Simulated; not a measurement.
{"formula": "Ba", "space_group": "Im-3m", "property": "Sommerfeld coefficient", "units": {"Sommerfeld coefficient": "mJ/(mol K²)"}, "notes": ["A measured coefficient includes the enhancement of the electrons' mass by phonons and by spin fluctuations.", "The measured volume is a single paper's, mostly at room temperature, and other papers' can differ from it by 1 or 2%.", "A value from a ground state's bands leaves out spin–orbit coupling.", "The starting structure is a measured one from the Crystallography Open Database, with 1 atom in the primitive cell.", "A method without structure_from relaxed the crystal itself. Its time sums all of its runs on this crystal, with any search of magnetic orders. A method with structure_from starts from that ground state, whose runs its time leaves out, and so does one with relaxed_again_from, which then relaxes the crystal by its own method. Runs on elements and free atoms, which many crystals share, are mostly left out too. Machines differ, so like runs' times can differ severalfold. K-points are counted before symmetry."], "measured": [{"quantity": "Sommerfeld coefficient", "value": 2.7, "conditions": "from the heat capacity", "source": "quoted by Wikipedia"}], "calculated": {"the local density approximation": [{"method": "LDA's bands alone, averaged over about 0.1 eV", "program": "our DFT code", "values": {"Sommerfeld coefficient": 2.81}, "minus_measured": {"Sommerfeld coefficient": 0.11}, "volume_above_measured_percent": -15.2, "vCPU_hours": 0.012, "longest_run": "Our DFT code, LDA relaxation (1 atom, 12×12×12 k-mesh, 6 steps): 5 s on 4 vCPUs (AMD EPYC)"}], "GGAs": [{"method": "AM05's bands alone, averaged over about 0.1 eV", "program": "VASP 6.6.1", "values": {"Sommerfeld coefficient": 2.87}, "minus_measured": {"Sommerfeld coefficient": 0.17}, "volume_above_measured_percent": -3.8}, {"method": "BLYP's bands alone, averaged over about 0.1 eV", "program": "our DFT code", "values": {"Sommerfeld coefficient": 3.01}, "minus_measured": {"Sommerfeld coefficient": 0.31}, "volume_above_measured_percent": 4.7, "vCPU_hours": 0.012, "longest_run": "Our DFT code, BLYP relaxation (1 atom, 15×15×15 k-mesh, 4 steps): 5 s on 4 vCPUs (AMD EPYC)"}, {"method": "PBE's bands alone, averaged over about 0.1 eV", "program": "our DFT code", "values": {"Sommerfeld coefficient": 2.88}, "minus_measured": {"Sommerfeld coefficient": 0.18}, "volume_above_measured_percent": -0.4, "vCPU_hours": 0.01, "longest_run": "Our DFT code, PBE relaxation (1 atom, 15×15×15 k-mesh, 4 steps): 4 s on 4 vCPUs (AMD EPYC)"}, {"method": "PBEsol's bands alone, averaged over about 0.1 eV", "program": "our DFT code", "values": {"Sommerfeld coefficient": 2.83}, "minus_measured": {"Sommerfeld coefficient": 0.13}, "volume_above_measured_percent": -8.4, "vCPU_hours": 0.014, "longest_run": "Our DFT code, PBEsol relaxation (1 atom, 12×12×12 k-mesh, 5 steps): 7 s on 4 vCPUs (Intel Xeon)"}, {"method": "revPBE's bands alone, averaged over about 0.1 eV", "program": "our DFT code", "values": {"Sommerfeld coefficient": 2.97}, "minus_measured": {"Sommerfeld coefficient": 0.27}, "volume_above_measured_percent": 5.7, "vCPU_hours": 0.016, "longest_run": "Our DFT code, revPBE relaxation (1 atom, 12×12×12 k-mesh, 5 steps): 7 s on 4 vCPUs (Intel Xeon)"}, {"method": "RPBE's bands alone, averaged over about 0.1 eV", "program": "our DFT code", "values": {"Sommerfeld coefficient": 3.0}, "minus_measured": {"Sommerfeld coefficient": 0.3}, "volume_above_measured_percent": 7.8, "vCPU_hours": 0.013, "longest_run": "Our DFT code, RPBE relaxation (1 atom, 12×12×12 k-mesh, 5 steps): 5 s on 4 vCPUs (AMD EPYC)"}], "GGAs with dispersion forces": [{"method": "BEEF-vdW's bands alone, averaged over about 0.1 eV", "program": "VASP 6.6.1", "values": {"Sommerfeld coefficient": 2.93}, "minus_measured": {"Sommerfeld coefficient": 0.23}, "volume_above_measured_percent": -1.6}, {"method": "optB86b-vdW's bands alone, averaged over about 0.1 eV", "program": "VASP 6.6.1", "values": {"Sommerfeld coefficient": 2.87}, "minus_measured": {"Sommerfeld coefficient": 0.17}, "volume_above_measured_percent": -7.7}, {"method": "optB88-vdW's bands alone, averaged over about 0.1 eV", "program": "VASP 6.6.1", "values": {"Sommerfeld coefficient": 2.9}, "minus_measured": {"Sommerfeld coefficient": 0.2}, "volume_above_measured_percent": -7.1}, {"method": "PBE+D3's bands alone, averaged over about 0.1 eV", "program": "our DFT code", "values": {"Sommerfeld coefficient": 2.86}, "minus_measured": {"Sommerfeld coefficient": 0.16}, "volume_above_measured_percent": -6.0, "vCPU_hours": 0.012, "longest_run": "Our DFT code, PBE+D3 relaxation (1 atom, 16×16×16 k-mesh, 4 steps): 4 s on 4 vCPUs (AMD EPYC)"}, {"method": "rev-vdW-DF2's bands alone, averaged over about 0.1 eV", "program": "VASP 6.6.1", "values": {"Sommerfeld coefficient": 2.89}, "minus_measured": {"Sommerfeld coefficient": 0.19}, "volume_above_measured_percent": -6.7}, {"method": "revPBE+D3's bands alone, averaged over about 0.1 eV", "program": "our DFT code", "values": {"Sommerfeld coefficient": 2.84}, "minus_measured": {"Sommerfeld coefficient": 0.14}, "volume_above_measured_percent": -4.2, "vCPU_hours": 0.016, "longest_run": "Our DFT code, revPBE+D3 relaxation (1 atom, 12×12×12 k-mesh, 5 steps): 5 s on 4 vCPUs (AMD EPYC)"}, {"method": "rVV10's bands alone, averaged over about 0.1 eV", "program": "VASP 6.6.1", "values": {"Sommerfeld coefficient": 2.86}, "minus_measured": {"Sommerfeld coefficient": 0.16}, "volume_above_measured_percent": -5.7}, {"method": "vdW-DF-cx's bands alone, averaged over about 0.1 eV", "program": "VASP 6.6.1", "values": {"Sommerfeld coefficient": 2.85}, "minus_measured": {"Sommerfeld coefficient": 0.15}, "volume_above_measured_percent": -8.9}, {"method": "vdW-DF2's bands alone, averaged over about 0.1 eV", "program": "VASP 6.6.1", "values": {"Sommerfeld coefficient": 3.0}, "minus_measured": {"Sommerfeld coefficient": 0.3}, "volume_above_measured_percent": 1.3}, {"method": "vdW-DF3-opt2's bands alone, averaged over about 0.1 eV", "program": "VASP 6.6.1", "values": {"Sommerfeld coefficient": 2.88}, "minus_measured": {"Sommerfeld coefficient": 0.18}, "volume_above_measured_percent": -7.7}], "meta-GGAs": [{"method": "LAK's bands alone, averaged over about 0.1 eV", "program": "VASP 6.6.1", "values": {"Sommerfeld coefficient": 2.82}, "minus_measured": {"Sommerfeld coefficient": 0.12}, "volume_above_measured_percent": 8.1}, {"method": "MS2's bands alone, averaged over about 0.1 eV", "program": "VASP 6.6.1", "values": {"Sommerfeld coefficient": 2.9}, "minus_measured": {"Sommerfeld coefficient": 0.2}, "volume_above_measured_percent": 0.3}, {"method": "revTPSS's bands alone, averaged over about 0.1 eV", "program": "VASP 6.6.1", "values": {"Sommerfeld coefficient": 2.9}, "minus_measured": {"Sommerfeld coefficient": 0.2}, "volume_above_measured_percent": -2.9}, {"method": "r²SCAN's bands alone, averaged over about 0.1 eV", "program": "our DFT code", "values": {"Sommerfeld coefficient": 2.73}, "minus_measured": {"Sommerfeld coefficient": 0.03}, "volume_above_measured_percent": 2.5, "vCPU_hours": 0.029, "longest_run": "Our DFT code, r²SCAN relaxation (1 atom, 12×12×12 k-mesh, 6 steps): 10 s on 4 vCPUs (Intel Xeon)"}, {"method": "r²SCAN's bands alone, averaged over about 0.1 eV", "program": "VASP 6.6.1", "values": {"Sommerfeld coefficient": 2.76}, "minus_measured": {"Sommerfeld coefficient": 0.06}, "volume_above_measured_percent": 2.8}, {"method": "r²SCAN+D3's bands alone, averaged over about 0.1 eV", "program": "our DFT code", "values": {"Sommerfeld coefficient": 2.7}, "minus_measured": {"Sommerfeld coefficient": 0.0}, "volume_above_measured_percent": -0.4, "vCPU_hours": 0.018, "longest_run": "Our DFT code, r²SCAN+D3 relaxation (1 atom, 12×12×12 k-mesh, 4 steps): 6 s on 4 vCPUs (AMD EPYC)"}, {"method": "r²SCAN+D4's bands alone, averaged over about 0.1 eV", "program": "our DFT code", "values": {"Sommerfeld coefficient": 2.72}, "minus_measured": {"Sommerfeld coefficient": 0.02}, "volume_above_measured_percent": 1.2, "vCPU_hours": 0.016, "longest_run": "Our DFT code, r²SCAN+D4 relaxation (1 atom, 12×12×12 k-mesh, 4 steps): 5 s on 4 vCPUs (AMD EPYC)"}, {"method": "r²SCAN+rVV10's bands alone, averaged over about 0.1 eV", "program": "our DFT code", "values": {"Sommerfeld coefficient": 2.68}, "minus_measured": {"Sommerfeld coefficient": -0.02}, "volume_above_measured_percent": -1.1, "vCPU_hours": 0.021, "longest_run": "Our DFT code, r²SCAN+rVV10 relaxation (1 atom, 12×12×12 k-mesh, 4 steps): 7 s on 4 vCPUs (AMD EPYC)"}, {"method": "SCAN's bands alone, averaged over about 0.1 eV", "program": "VASP 6.6.1", "values": {"Sommerfeld coefficient": 2.77}, "minus_measured": {"Sommerfeld coefficient": 0.07}, "volume_above_measured_percent": 1.8}]}, "without_a_value": [{"methods": ["OFR2 in VASP"], "why": "Our set-up doesn't run it."}]}